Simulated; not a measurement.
{"formula": "MnAs", "space_group": "P6_3/mmc", "property": "magnetic order and moments", "units": {"net spin moment": "μB per formula unit", "spin moment of Mn": "μB"}, "notes": ["A real order can be non-collinear, or repeat over a longer distance than any of the few arrangements that are calculated.", "A measured moment includes the orbital part, which a calculation without spin–orbit coupling leaves out.", "An ordered moment that is measured by neutrons includes the orbital part, and in an antiferromagnet is lowered by zero-point fluctuations of the spins, while a calculated one is the spin within a sphere.", "An atom's calculated moment is the spin within a sphere whose radius is about 0.4 of its shortest bond. That isn't what is measured: in an ionic crystal it leaves out part of the ion's spin, a tenth in one test. So no difference from a measured moment is worked out.", "A ground state's magnetic order is among collinear orders.", "A ground state's net spin moment is of the spins alone.", "A ground state's spin moment of Mn is of the spin within an atomic sphere.", "A hybrid's magnetic order is among a few collinear orders from r²SCAN's search.", "The starting structure is a measured one from the Crystallography Open Database, with 4 atoms in the primitive cell.", "It is sometimes given in P6₃mc, a subgroup of this structure's P6₃/mmc.", "The ground states with a U are in PBE+U (U = 3.9 eV on Mn).", "Each ground state has the lowest of a few collinear magnetic orders, which needn't be the real crystal's.", "A method without structure_from relaxed the crystal itself. Its time sums all of its runs on this crystal, with any search of magnetic orders. A method with structure_from starts from that ground state, whose runs its time leaves out, and so does one with relaxed_again_from, which then relaxes the crystal by its own method. Runs on elements and free atoms, which many crystals share, are mostly left out too. Machines differ, so like runs' times can differ severalfold. K-points are counted before symmetry."], "measured": [{"quantity": "magnetic order", "value": "ferromagnetic", "conditions": "by magnetometry, on a single crystal", "source": "Zhigadlo, arXiv:1711.02548, 2017"}, {"quantity": "net moment", "value": 3.4, "conditions": "extrapolated to 0 K, on a single crystal", "source": "quoted by White et al., arXiv:2408.07781, 2024"}, {"quantity": "ordered moment of Mn", "value": 3.3, "conditions": "at 4 K, by neutron diffraction", "source": "quoted by Saparov et al., arXiv:1205.3947, 2012"}], "calculated": {"the local density approximation": [{"method": "LDA", "program": "our DFT code", "qualified_as": {"net spin moment": "in its own antiferromagnetic order"}, "values": {"magnetic order": "antiferromagnetic", "net spin moment": 0.0, "spin moment of Mn": 1.73}, "minus_measured": {"net spin moment": -3.4}, "vCPU_hours": 0.9, "longest_run": "Our DFT code, LDA single point (8 atoms, 2,527 k-points, spin-polarised): 46 s on 4 vCPUs (AMD EPYC)"}], "GGAs": [{"method": "AM05", "program": "VASP 6.6.1", "qualified_as": {"net spin moment": "in its own antiferromagnetic order"}, "values": {"magnetic order": "antiferromagnetic", "net spin moment": 0.0, "spin moment of Mn": 2.32}, "minus_measured": {"net spin moment": -3.4}}, {"method": "BLYP", "program": "our DFT code", "values": {"magnetic order": "ferromagnetic", "net spin moment": 3.15, "spin moment of Mn": 3.17}, "minus_measured": {"net spin moment": -0.25}, "vCPU_hours": 0.61, "longest_run": "Our DFT code, BLYP single point (8 atoms, 1,800 k-points, spin-polarised): 72 s on 4 vCPUs (AMD EPYC)"}, {"method": "PBE", "program": "VASP 6.6.1", "qualified_as": {"magnetic order": "undecided"}, "values": {"magnetic order": "ferromagnetic", "net spin moment": 2.89, "spin moment of Mn": 2.89}, "minus_measured": {"net spin moment": -0.51}}, {"method": "PBE", "program": "our DFT code", "qualified_as": {"magnetic order": "undecided"}, "values": {"magnetic order": "ferromagnetic", "net spin moment": 2.86, "spin moment of Mn": 2.87}, "minus_measured": {"net spin moment": -0.54}, "vCPU_hours": 0.64, "longest_run": "Our DFT code, PBE single point (8 atoms, 1,944 k-points, spin-polarised): 60 s on 4 vCPUs (AMD EPYC)"}, {"method": "PBEsol", "program": "our DFT code", "qualified_as": {"net spin moment": "in its own antiferromagnetic order"}, "values": {"magnetic order": "antiferromagnetic", "net spin moment": 0.0, "spin moment of Mn": 2.37}, "minus_measured": {"net spin moment": -3.4}, "vCPU_hours": 0.71, "longest_run": "Our DFT code, PBEsol single point (8 atoms, 300 k-points, spin-polarised, light settings): 20 s on 4 vCPUs (AMD EPYC)"}, {"method": "PBEsol", "program": "VASP 6.6.1", "qualified_as": {"net spin moment": "in its own antiferromagnetic order"}, "values": {"magnetic order": "antiferromagnetic", "net spin moment": 0.0, "spin moment of Mn": 2.37}, "minus_measured": {"net spin moment": -3.4}}, {"method": "revPBE", "program": "our DFT code", "values": {"magnetic order": "ferromagnetic", "net spin moment": 3.13, "spin moment of Mn": 3.15}, "minus_measured": {"net spin moment": -0.27}, "vCPU_hours": 0.6, "longest_run": "Our DFT code, revPBE single point (8 atoms, 1,944 k-points, spin-polarised): 66 s on 4 vCPUs (AMD EPYC)"}, {"method": "RPBE", "program": "our DFT code", "values": {"magnetic order": "ferromagnetic", "net spin moment": 3.19, "spin moment of Mn": 3.21}, "minus_measured": {"net spin moment": -0.21}, "vCPU_hours": 0.82, "longest_run": "Our DFT code, RPBE relaxation (8 atoms, 400 k-points, spin-polarised, 7 steps): 63 s on 4 vCPUs (AMD EPYC)"}], "GGAs with dispersion forces": [{"method": "BEEF-vdW", "program": "VASP 6.6.1", "values": {"magnetic order": "ferromagnetic", "net spin moment": 3.27, "spin moment of Mn": 3.31}, "minus_measured": {"net spin moment": -0.13}}, {"method": "optB86b-vdW", "program": "VASP 6.6.1", "qualified_as": {"magnetic order": "undecided"}, "values": {"magnetic order": "ferromagnetic", "net spin moment": 2.73, "spin moment of Mn": 2.72}, "minus_measured": {"net spin moment": -0.67}}, {"method": "optB88-vdW", "program": "VASP 6.6.1", "qualified_as": {"magnetic order": "undecided"}, "values": {"magnetic order": "ferromagnetic", "net spin moment": 2.87, "spin moment of Mn": 2.87}, "minus_measured": {"net spin moment": -0.53}}, {"method": "PBE+D3", "program": "our DFT code", "qualified_as": {"net spin moment": "in its own antiferromagnetic order"}, "values": {"magnetic order": "antiferromagnetic", "net spin moment": 0.0, "spin moment of Mn": 2.48}, "minus_measured": {"net spin moment": -3.4}, "vCPU_hours": 0.57, "longest_run": "Our DFT code, PBE+D3 single point (8 atoms, 2,166 k-points, spin-polarised): 28 s on 4 vCPUs (AMD EPYC)"}, {"method": "rev-vdW-DF2", "program": "VASP 6.6.1", "qualified_as": {"magnetic order": "undecided"}, "values": {"magnetic order": "ferromagnetic", "net spin moment": 2.72, "spin moment of Mn": 2.71}, "minus_measured": {"net spin moment": -0.68}}, {"method": "revPBE+D3", "program": "our DFT code", "qualified_as": {"net spin moment": "in its own antiferromagnetic order"}, "values": {"magnetic order": "antiferromagnetic", "net spin moment": 0.0, "spin moment of Mn": 2.48}, "minus_measured": {"net spin moment": -3.4}, "vCPU_hours": 0.7, "longest_run": "Our DFT code, revPBE+D3 single point (8 atoms, 2,166 k-points, spin-polarised): 42 s on 4 vCPUs (AMD EPYC)"}, {"method": "rVV10", "program": "VASP 6.6.1", "qualified_as": {"magnetic order": "undecided"}, "values": {"magnetic order": "ferromagnetic", "net spin moment": 2.86, "spin moment of Mn": 2.85}, "minus_measured": {"net spin moment": -0.54}}, {"method": "vdW-DF-cx", "program": "VASP 6.6.1", "qualified_as": {"magnetic order": "undecided", "net spin moment": "in its own antiferromagnetic order"}, "values": {"magnetic order": "antiferromagnetic", "net spin moment": 0.0, "spin moment of Mn": 2.49}, "minus_measured": {"net spin moment": -3.4}}, {"method": "vdW-DF2", "program": "VASP 6.6.1", "values": {"magnetic order": "ferromagnetic", "net spin moment": 3.27, "spin moment of Mn": 3.31}, "minus_measured": {"net spin moment": -0.13}}, {"method": "vdW-DF3-opt2", "program": "VASP 6.6.1", "qualified_as": {"magnetic order": "undecided", "net spin moment": "in its own antiferromagnetic order"}, "values": {"magnetic order": "antiferromagnetic", "net spin moment": 0.0, "spin moment of Mn": 2.53}, "minus_measured": {"net spin moment": -3.4}}], "meta-GGAs": [{"method": "LAK", "program": "VASP 6.6.1", "values": {"magnetic order": "ferromagnetic", "net spin moment": 3.89, "spin moment of Mn": 3.99}, "minus_measured": {"net spin moment": 0.49}}, {"method": "MS2", "program": "VASP 6.6.1", "notes": ["In our tests on magnetic metals, MS2's runs in VASP on one structure settled in states up to 0.17 eV per atom apart."], "values": {"magnetic order": "ferromagnetic", "net spin moment": 3.24, "spin moment of Mn": 3.25}, "minus_measured": {"net spin moment": -0.16}}, {"method": "OFR2", "program": "VASP 6.6.1", "qualified_as": {"magnetic order": "undecided"}, "values": {"magnetic order": "ferromagnetic", "net spin moment": 3.06, "spin moment of Mn": 3.06}, "minus_measured": {"net spin moment": -0.34}}, {"method": "revTPSS", "program": "VASP 6.6.1", "qualified_as": {"magnetic order": "undecided"}, "values": {"magnetic order": "ferromagnetic", "net spin moment": 2.86, "spin moment of Mn": 2.87}, "minus_measured": {"net spin moment": -0.54}}, {"method": "r²SCAN", "program": "our DFT code", "notes": ["In our tests r²SCAN made most magnetic metals' net moments too large, a few by over half. A weak moment can be several times too large, and even a large one may not be real."], "values": {"magnetic order": "ferromagnetic", "net spin moment": 3.66, "spin moment of Mn": 3.73}, "minus_measured": {"net spin moment": 0.26}, "vCPU_hours": 0.6, "longest_run": "Our DFT code, r²SCAN single point (8 atoms, 845 k-points, spin-polarised): 21 s on 4 vCPUs (AMD EPYC)"}, {"method": "r²SCAN", "program": "VASP 6.6.1", "notes": ["In our tests r²SCAN made most magnetic metals' net moments too large, a few by over half. A weak moment can be several times too large, and even a large one may not be real."], "values": {"magnetic order": "ferromagnetic", "net spin moment": 3.66, "spin moment of Mn": 3.74}, "minus_measured": {"net spin moment": 0.26}}, {"method": "r²SCAN", "program": "ABINIT 10.8.3", "notes": ["In our tests r²SCAN made most magnetic metals' net moments too large, a few by over half. A weak moment can be several times too large, and even a large one may not be real."], "values": {"magnetic order": "ferromagnetic", "net spin moment": 3.66, "spin moment of Mn": 3.73}, "minus_measured": {"net spin moment": 0.26}}, {"method": "r²SCAN+D3", "program": "our DFT code", "notes": ["In our tests, without D3, r²SCAN made most magnetic metals' net moments too large, a few by over half. A weak moment can be several times too large, and even a large one may not be real."], "values": {"magnetic order": "ferromagnetic", "net spin moment": 3.6, "spin moment of Mn": 3.67}, "minus_measured": {"net spin moment": 0.2}, "vCPU_hours": 0.55, "longest_run": "Our DFT code, r²SCAN+D3 single point (8 atoms, 980 k-points, spin-polarised): 43 s on 4 vCPUs (AMD EPYC)"}, {"method": "r²SCAN+D4", "program": "our DFT code", "notes": ["In our tests, without D4, r²SCAN made most magnetic metals' net moments too large, a few by over half. A weak moment can be several times too large, and even a large one may not be real."], "values": {"magnetic order": "ferromagnetic", "net spin moment": 3.62, "spin moment of Mn": 3.69}, "minus_measured": {"net spin moment": 0.22}, "vCPU_hours": 0.56, "longest_run": "Our DFT code, r²SCAN+D4 single point (8 atoms, 980 k-points, spin-polarised): 42 s on 4 vCPUs (AMD EPYC)"}, {"method": "r²SCAN+rVV10", "program": "our DFT code", "notes": ["In our tests, without rVV10, r²SCAN made most magnetic metals' net moments too large, a few by over half. A weak moment can be several times too large, and even a large one may not be real."], "values": {"magnetic order": "ferromagnetic", "net spin moment": 3.62, "spin moment of Mn": 3.68}, "minus_measured": {"net spin moment": 0.22}, "vCPU_hours": 0.57, "longest_run": "Our DFT code, r²SCAN+rVV10 relaxation (8 atoms, 280 k-points, spin-polarised, 5 steps): 20 s on 16 vCPUs (AMD EPYC)"}, {"method": "SCAN", "program": "VASP 6.6.1", "values": {"magnetic order": "ferromagnetic", "net spin moment": 3.59, "spin moment of Mn": 3.69}, "minus_measured": {"net spin moment": 0.19}}], "functionals with a Hubbard U": [{"method": "PBE+U", "program": "our DFT code", "values": {"magnetic order": "ferromagnetic", "net spin moment": 4.03, "spin moment of Mn": 4.25}, "minus_measured": {"net spin moment": 0.63}, "vCPU_hours": 0.67, "longest_run": "Our DFT code, PBE+U single point (8 atoms, 540 k-points, spin-polarised): 50 s on 4 vCPUs (AMD EPYC)"}], "hybrid functionals": [{"method": "B3LYP", "program": "our DFT code", "notes": ["In a magnetic alloy or element, B3LYP has several states of the d orbitals, and one of lower symmetry may lie below this one. In our tests in HSE06 one did in four of eight such metals, by 0.04 to 0.21 eV per atom. Opposed spins can themselves lower the symmetry and reach such a state, so the difference between the two orders may be off by as much."], "values": {"magnetic order": "ferromagnetic", "net spin moment": 4.0, "spin moment of Mn": 4.15}, "minus_measured": {"net spin moment": 0.6}, "vCPU_hours": 15, "longest_run": "Our DFT code, B3LYP relaxation (8 atoms, 300 k-points, spin-polarised, 5 steps): 26 min on 16 vCPUs (AMD EPYC)"}, {"method": "HSE06", "program": "our DFT code", "notes": ["In a magnetic alloy or element, HSE06 has several states of the d orbitals, and one of lower symmetry may lie below this one. In our tests in HSE06 one did in four of eight such metals, by 0.04 to 0.21 eV per atom. Opposed spins can themselves lower the symmetry and reach such a state, so the difference between the two orders may be off by as much."], "values": {"magnetic order": "ferromagnetic", "net spin moment": 4.01, "spin moment of Mn": 4.19}, "minus_measured": {"net spin moment": 0.61}, "vCPU_hours": 11, "longest_run": "Our DFT code, HSE06 relaxation (8 atoms, 300 k-points, spin-polarised, 4 steps): 19 min on 16 vCPUs (Intel Xeon)"}, {"method": "HSE06+D3", "program": "our DFT code", "notes": ["In a magnetic alloy or element, HSE06+D3 has several states of the d orbitals, and one of lower symmetry may lie below this one. In our tests in HSE06 one did in four of eight such metals, by 0.04 to 0.21 eV per atom. Opposed spins can themselves lower the symmetry and reach such a state, so the difference between the two orders may be off by as much."], "values": {"magnetic order": "ferromagnetic", "net spin moment": 3.98, "spin moment of Mn": 4.12}, "minus_measured": {"net spin moment": 0.58}, "vCPU_hours": 12, "longest_run": "Our DFT code, HSE06+D3 relaxation (8 atoms, 300 k-points, spin-polarised, 4 steps): 16 min on 16 vCPUs (AMD EPYC)"}, {"method": "HSEsol", "program": "our DFT code", "notes": ["In a magnetic alloy or element, HSEsol has several states of the d orbitals, and one of lower symmetry may lie below this one. In our tests in HSE06 one did in four of eight such metals, by 0.04 to 0.21 eV per atom. Opposed spins can themselves lower the symmetry and reach such a state, so the difference between the two orders may be off by as much."], "values": {"magnetic order": "ferromagnetic", "net spin moment": 3.99, "spin moment of Mn": 4.11}, "minus_measured": {"net spin moment": 0.59}, "vCPU_hours": 11, "longest_run": "Our DFT code, HSEsol relaxation (8 atoms, 300 k-points, spin-polarised, 4 steps): 13 min on 16 vCPUs (AMD EPYC)"}, {"method": "PBE0", "program": "our DFT code", "notes": ["In a magnetic alloy or element, PBE0 has several states of the d orbitals, and one of lower symmetry may lie below this one. In our tests in HSE06 one did in four of eight such metals, by 0.04 to 0.21 eV per atom. Opposed spins can themselves lower the symmetry and reach such a state, so the difference between the two orders may be off by as much."], "values": {"magnetic order": "ferromagnetic", "net spin moment": 4.0, "spin moment of Mn": 4.19}, "minus_measured": {"net spin moment": 0.6}, "vCPU_hours": 16, "longest_run": "Our DFT code, PBE0 relaxation (8 atoms, 300 k-points, spin-polarised, 4 steps): 17 min on 16 vCPUs (AMD EPYC)"}, {"method": "r²SCAN0", "program": "our DFT code", "notes": ["In a magnetic alloy or element, r²SCAN0 has several states of the d orbitals, and one of lower symmetry may lie below this one. In our tests in HSE06 one did in four of eight such metals, by 0.04 to 0.21 eV per atom. Opposed spins can themselves lower the symmetry and reach such a state, so the difference between the two orders may be off by as much."], "values": {"magnetic order": "ferromagnetic", "net spin moment": 4.0, "spin moment of Mn": 4.29}, "minus_measured": {"net spin moment": 0.6}, "vCPU_hours": 26, "longest_run": "Our DFT code, r²SCAN0 relaxation (8 atoms, 300 k-points, spin-polarised, 7 steps): 50 min on 16 vCPUs (AMD EPYC)"}, {"method": "r²SCANh", "program": "our DFT code", "notes": ["In a magnetic alloy or element, r²SCANh has several states of the d orbitals, and one of lower symmetry may lie below this one. In our tests in HSE06 one did in four of eight such metals, by 0.04 to 0.21 eV per atom. Opposed spins can themselves lower the symmetry and reach such a state, so the difference between the two orders may be off by as much."], "values": {"magnetic order": "ferromagnetic", "net spin moment": 3.99, "spin moment of Mn": 4.12}, "minus_measured": {"net spin moment": 0.59}, "vCPU_hours": 14, "longest_run": "Our DFT code, r²SCANh relaxation (8 atoms, 300 k-points, spin-polarised, 4 steps): 24 min on 16 vCPUs (AMD EPYC)"}]}, "without_a_value": [{"methods": ["r²SCAN-L in VASP"], "why": "Our set-up doesn't run it."}]}